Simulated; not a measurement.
{"formula": "Y", "space_group": "P6_3/mmc", "property": "cell", "units": {"volume": "Å³ per atom", "a": "Å", "c": "Å"}, "notes": ["The measured volume is a single paper's, mostly at room temperature, and other papers' can differ from it by 1 or 2%.", "A calculated cell leaves out zero-point and thermal expansion, unless its method names them.", "The starting structure is a measured one from the Crystallography Open Database, with 2 atoms in the primitive cell.", "Each ground state has the lowest of a few collinear magnetic orders, which needn't be the real crystal's.", "A method without structure_from relaxed the crystal itself. Its time sums all of its runs on this crystal, with any search of magnetic orders. A method with structure_from starts from that ground state, whose runs its time leaves out, and so does one with relaxed_again_from, which then relaxes the crystal by its own method. Runs on elements and free atoms, which many crystals share, are mostly left out too. Machines differ, so like runs' times can differ severalfold. K-points are counted before symmetry."], "measured": [{"quantity": "volume", "value": 33.01, "conditions": "at an unlisted temperature", "source": "Spedding et al., Acta Crystallographica, 1956; COD 9010984"}, {"quantity": "a", "value": 3.647, "conditions": "at an unlisted temperature", "source": "Spedding et al., Acta Crystallographica, 1956; COD 9010984"}, {"quantity": "c", "value": 5.731, "conditions": "at an unlisted temperature", "source": "Spedding et al., Acta Crystallographica, 1956; COD 9010984"}], "calculated": {"the local density approximation": [{"method": "LDA", "program": "our DFT code", "values": {"volume": 29.93, "a": 3.541, "c": 5.511}, "minus_measured": {"volume": -3.08, "a": -0.106, "c": -0.22}, "volume_above_measured_percent": -9.3, "magnetic_order": "none", "vCPU_hours": 0.063, "longest_run": "Our DFT code, LDA single point (4 atoms, 576 k-points, spin-polarised, light settings): 13 s on 4 vCPUs (AMD EPYC)"}], "GGAs": [{"method": "BLYP", "program": "our DFT code", "values": {"volume": 33.73, "a": 3.691, "c": 5.717}, "minus_measured": {"volume": 0.72, "a": 0.044, "c": -0.014}, "volume_above_measured_percent": 2.2, "magnetic_order": "none", "vCPU_hours": 0.064, "longest_run": "Our DFT code, BLYP relaxation (2 atoms, 1,764 k-points, 4 steps): 13 s on 4 vCPUs (Intel Xeon)"}, {"method": "PBE", "program": "our DFT code", "values": {"volume": 32.87, "a": 3.657, "c": 5.676}, "minus_measured": {"volume": -0.14, "a": 0.01, "c": -0.055}, "volume_above_measured_percent": -0.4, "magnetic_order": "none", "vCPU_hours": 0.088, "longest_run": "Our DFT code, PBE single point (4 atoms, 576 k-points, spin-polarised, light settings): 29 s on 4 vCPUs (Intel Xeon)"}, {"method": "PBEsol", "program": "our DFT code", "values": {"volume": 31.33, "a": 3.599, "c": 5.584}, "minus_measured": {"volume": -1.68, "a": -0.048, "c": -0.147}, "volume_above_measured_percent": -5.1, "magnetic_order": "none", "vCPU_hours": 0.084, "longest_run": "Our DFT code, PBEsol single point (4 atoms, 576 k-points, spin-polarised, light settings): 27 s on 4 vCPUs (Intel Xeon)"}, {"method": "revPBE", "program": "our DFT code", "values": {"volume": 33.78, "a": 3.689, "c": 5.73}, "minus_measured": {"volume": 0.77, "a": 0.042, "c": -0.001}, "volume_above_measured_percent": 2.3, "magnetic_order": "none", "vCPU_hours": 0.072, "longest_run": "Our DFT code, revPBE single point (4 atoms, 576 k-points, spin-polarised, light settings): 19 s on 4 vCPUs (AMD EPYC)"}, {"method": "RPBE", "program": "our DFT code", "values": {"volume": 34.12, "a": 3.701, "c": 5.751}, "minus_measured": {"volume": 1.11, "a": 0.054, "c": 0.02}, "volume_above_measured_percent": 3.4, "magnetic_order": "none", "vCPU_hours": 0.17, "longest_run": "Our DFT code, RPBE single point (4 atoms, 576 k-points, spin-polarised, light settings): 34 s on 4 vCPUs (Intel Xeon)"}, {"method": "PBEsol, at 300 K with vibrations, on the crystal relaxed again in that", "program": "Our DFT code; the learned potential PET-OMAD; the learned potential PET-MAD; the learned potential PET-OMat", "relaxed_again_from": "r²SCAN", "calculation": "quasi-harmonic phonons", "notes": ["Learned potentials only chose its wavevectors and screened its stability."], "values": {"volume": 31.53}, "details": {"volume": "and 31.33 without them"}, "minus_measured": {"volume": -1.48}, "vCPU_hours": 0.3, "longest_run": "Our DFT code, PBEsol single point (8 atoms, 126 k-points): 16 s on 4 vCPUs (AMD EPYC)"}], "GGAs with dispersion forces": [{"method": "BEEF-vdW", "program": "VASP 6.6.1", "values": {"volume": 32.8, "a": 3.655, "c": 5.672}, "minus_measured": {"volume": -0.21, "a": 0.008, "c": -0.059}, "volume_above_measured_percent": -0.6, "magnetic_order": "none"}, {"method": "optB86b-vdW", "program": "VASP 6.6.1", "values": {"volume": 31.75, "a": 3.616, "c": 5.609}, "minus_measured": {"volume": -1.26, "a": -0.031, "c": -0.122}, "volume_above_measured_percent": -3.8, "magnetic_order": "none"}, {"method": "PBE+D3", "program": "our DFT code", "values": {"volume": 31.51, "a": 3.606, "c": 5.597}, "minus_measured": {"volume": -1.5, "a": -0.041, "c": -0.134}, "volume_above_measured_percent": -4.5, "magnetic_order": "none", "vCPU_hours": 0.06, "longest_run": "Our DFT code, PBE+D3 single point (4 atoms, 576 k-points, spin-polarised, light settings): 13 s on 4 vCPUs (AMD EPYC)"}, {"method": "rev-vdW-DF2", "program": "VASP 6.6.1", "values": {"volume": 31.86, "a": 3.619, "c": 5.616}, "minus_measured": {"volume": -1.15, "a": -0.028, "c": -0.115}, "volume_above_measured_percent": -3.5, "magnetic_order": "none"}, {"method": "revPBE+D3", "program": "our DFT code", "values": {"volume": 31.32, "a": 3.598, "c": 5.586}, "minus_measured": {"volume": -1.69, "a": -0.049, "c": -0.145}, "volume_above_measured_percent": -5.1, "magnetic_order": "none", "vCPU_hours": 0.12, "longest_run": "Our DFT code, revPBE+D3 single point (4 atoms, 576 k-points, spin-polarised, light settings): 37 s on 4 vCPUs (Intel Xeon)"}, {"method": "rVV10", "program": "VASP 6.6.1", "values": {"volume": 32.68, "a": 3.647, "c": 5.675}, "minus_measured": {"volume": -0.33, "a": 0.0, "c": -0.056}, "volume_above_measured_percent": -1.0, "magnetic_order": "none"}, {"method": "vdW-DF-cx", "program": "VASP 6.6.1", "values": {"volume": 31.53, "a": 3.61, "c": 5.585}, "minus_measured": {"volume": -1.48, "a": -0.037, "c": -0.146}, "volume_above_measured_percent": -4.5, "magnetic_order": "none"}, {"method": "vdW-DF2", "program": "VASP 6.6.1", "values": {"volume": 33.64, "a": 3.683, "c": 5.728}, "minus_measured": {"volume": 0.63, "a": 0.036, "c": -0.003}, "volume_above_measured_percent": 1.9, "magnetic_order": "none"}, {"method": "vdW-DF3-opt2", "program": "VASP 6.6.1", "values": {"volume": 31.66, "a": 3.612, "c": 5.605}, "minus_measured": {"volume": -1.35, "a": -0.035, "c": -0.126}, "volume_above_measured_percent": -4.1, "magnetic_order": "none"}], "meta-GGAs": [{"method": "LAK", "program": "VASP 6.6.1", "values": {"volume": 35.22, "a": 3.689, "c": 5.976}, "minus_measured": {"volume": 2.21, "a": 0.042, "c": 0.245}, "volume_above_measured_percent": 6.7, "magnetic_order": "ferromagnetic, undecided"}, {"method": "MS2", "program": "VASP 6.6.1", "notes": ["In our tests on magnetic metals, MS2's runs in VASP on one structure settled in states up to 0.17 eV per atom apart."], "values": {"volume": 33.3, "a": 3.639, "c": 5.808}, "minus_measured": {"volume": 0.29, "a": -0.008, "c": 0.077}, "volume_above_measured_percent": 0.9, "magnetic_order": "ferromagnetic"}, {"method": "revTPSS", "program": "VASP 6.6.1", "values": {"volume": 32.29, "a": 3.634, "c": 5.646}, "minus_measured": {"volume": -0.72, "a": -0.013, "c": -0.085}, "volume_above_measured_percent": -2.2, "magnetic_order": "none"}, {"method": "r²SCAN", "program": "our DFT code", "values": {"volume": 33.74, "a": 3.641, "c": 5.879}, "minus_measured": {"volume": 0.73, "a": -0.006, "c": 0.148}, "volume_above_measured_percent": 2.2, "magnetic_order": "ferromagnetic", "vCPU_hours": 0.7, "longest_run": "Our DFT code, r²SCAN single point (4 atoms, 504 k-points, spin-polarised, light settings): 84 s on 4 vCPUs (Intel Xeon)"}, {"method": "r²SCAN", "program": "VASP 6.6.1", "values": {"volume": 33.79, "a": 3.641, "c": 5.885}, "minus_measured": {"volume": 0.78, "a": -0.006, "c": 0.154}, "volume_above_measured_percent": 2.4, "magnetic_order": "ferromagnetic"}, {"method": "r²SCAN+D3", "program": "our DFT code", "values": {"volume": 33.11, "a": 3.62, "c": 5.836}, "minus_measured": {"volume": 0.1, "a": -0.027, "c": 0.105}, "volume_above_measured_percent": 0.3, "magnetic_order": "ferromagnetic", "vCPU_hours": 1.1, "longest_run": "Our DFT code, r²SCAN+D3 single point (4 atoms, 576 k-points, spin-polarised, light settings): 1.9 min on 4 vCPUs (AMD EPYC)"}, {"method": "r²SCAN+D4", "program": "our DFT code", "values": {"volume": 33.47, "a": 3.631, "c": 5.861}, "minus_measured": {"volume": 0.46, "a": -0.016, "c": 0.13}, "volume_above_measured_percent": 1.4, "magnetic_order": "ferromagnetic", "vCPU_hours": 0.78, "longest_run": "Our DFT code, r²SCAN+D4 single point (4 atoms, 576 k-points, spin-polarised, light settings): 66 s on 16 vCPUs (AMD EPYC)"}, {"method": "r²SCAN+rVV10", "program": "our DFT code", "values": {"volume": 33.31, "a": 3.626, "c": 5.85}, "minus_measured": {"volume": 0.3, "a": -0.021, "c": 0.119}, "volume_above_measured_percent": 0.9, "magnetic_order": "ferromagnetic", "vCPU_hours": 1.0, "longest_run": "Our DFT code, r²SCAN+rVV10 single point (8 atoms, 288 k-points, spin-polarised, light settings): 82 s on 16 vCPUs (AMD EPYC)"}, {"method": "SCAN", "program": "VASP 6.6.1", "values": {"volume": 33.64, "a": 3.639, "c": 5.865}, "minus_measured": {"volume": 0.63, "a": -0.008, "c": 0.134}, "volume_above_measured_percent": 1.9, "magnetic_order": "ferromagnetic"}, {"method": "r²SCAN, at 300 K with vibrations", "program": "Our DFT code; the learned potential PET-OMat", "structure_from": "r²SCAN", "calculation": "quasi-harmonic phonons", "magnetic_order_of_its_ground_state": "ferromagnetic", "notes": ["Learned potentials only chose its wavevectors and screened its stability."], "values": {"volume": 34.02}, "details": {"volume": "and 33.74 without them"}, "minus_measured": {"volume": 1.01}, "vCPU_hours": 3.3, "longest_run": "Our DFT code, r²SCAN single point (8 atoms, 120 k-points, spin-polarised): 88 s on 16 vCPUs (Intel Xeon)"}], "hybrid functionals": [{"method": "B3LYP", "program": "our DFT code", "values": {"volume": 34.21, "a": 3.668, "c": 5.872}, "minus_measured": {"volume": 1.2, "a": 0.021, "c": 0.141}, "volume_above_measured_percent": 3.7, "magnetic_order": "ferromagnetic, undecided", "vCPU_hours": 8.2, "longest_run": "Our DFT code, B3LYP relaxation (4 atoms, 484 k-points, spin-polarised, 4 steps): 11 min on 16 vCPUs (AMD EPYC)"}, {"method": "HSE06", "program": "our DFT code", "values": {"volume": 33.96, "a": 3.65, "c": 5.886}, "minus_measured": {"volume": 0.95, "a": 0.003, "c": 0.155}, "volume_above_measured_percent": 2.9, "magnetic_order": "ferromagnetic, undecided", "vCPU_hours": 4.1, "longest_run": "Our DFT code, HSE06 relaxation (2 atoms, 968 k-points, spin-polarised, 3 steps): 4.6 min on 16 vCPUs (Intel Xeon)"}, {"method": "HSE06+D3", "program": "our DFT code", "values": {"volume": 31.92, "a": 3.577, "c": 5.761}, "minus_measured": {"volume": -1.09, "a": -0.07, "c": 0.03}, "volume_above_measured_percent": -3.3, "magnetic_order": "ferromagnetic, undecided", "vCPU_hours": 4.9, "longest_run": "Our DFT code, HSE06+D3 relaxation (2 atoms, 968 k-points, spin-polarised, 4 steps): 4.6 min on 16 vCPUs (Intel Xeon)"}, {"method": "HSEsol", "program": "our DFT code", "values": {"volume": 32.84, "a": 3.612, "c": 5.814}, "minus_measured": {"volume": -0.17, "a": -0.035, "c": 0.083}, "volume_above_measured_percent": -0.5, "magnetic_order": "ferromagnetic, undecided", "vCPU_hours": 5.7, "longest_run": "Our DFT code, HSEsol relaxation (4 atoms, 484 k-points, spin-polarised, 4 steps): 8.2 min on 16 vCPUs (AMD EPYC)"}, {"method": "PBE0", "program": "our DFT code", "values": {"volume": 33.95, "a": 3.652, "c": 5.881}, "minus_measured": {"volume": 0.94, "a": 0.005, "c": 0.15}, "volume_above_measured_percent": 2.9, "magnetic_order": "ferromagnetic, undecided", "vCPU_hours": 9.1, "longest_run": "Our DFT code, PBE0 single point (4 atoms, 484 k-points, spin-polarised): 13 min on 16 vCPUs (AMD EPYC)"}, {"method": "r²SCAN0", "program": "our DFT code", "values": {"volume": 34.04, "a": 3.645, "c": 5.918}, "minus_measured": {"volume": 1.03, "a": -0.002, "c": 0.187}, "volume_above_measured_percent": 3.1, "magnetic_order": "antiferromagnetic, undecided", "vCPU_hours": 6.2, "longest_run": "Our DFT code, r²SCAN0 relaxation (4 atoms, 484 k-points, spin-polarised, 4 steps): 13 min on 16 vCPUs (AMD EPYC)"}, {"method": "r²SCANh", "program": "our DFT code", "values": {"volume": 33.99, "a": 3.646, "c": 5.907}, "minus_measured": {"volume": 0.98, "a": -0.001, "c": 0.176}, "volume_above_measured_percent": 3.0, "magnetic_order": "ferromagnetic, undecided", "vCPU_hours": 4.7, "longest_run": "Our DFT code, r²SCANh relaxation (4 atoms, 484 k-points, spin-polarised, 4 steps): 7.1 min on 16 vCPUs (Intel Xeon)"}]}, "without_a_value": [{"methods": ["AM05 in VASP"], "why": "Our set-up doesn't run it."}, {"methods": ["optB88-vdW in VASP"], "why": "Our set-up doesn't run it."}, {"methods": ["OFR2 in VASP"], "why": "Our set-up doesn't run it."}, {"methods": ["AFQMC on the volume, on r²SCAN in our DFT code"], "why": "Our set-up doesn't run it: As it's set up here, AFQMC walks closed shells at one k-point, so it takes only an insulator without moments, and this crystal isn't one."}]}